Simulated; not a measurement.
{"formula": "C", "space_group": "P6_3/mmc", "property": "stiffness", "units": {"bulk modulus": "GPa", "elastic constant C₁₁": "GPa", "elastic constant C₁₂": "GPa", "elastic constant C₁₃": "GPa", "elastic constant C₃₃": "GPa", "elastic constant C₄₄": "GPa"}, "notes": ["Crystals usually soften as they warm, so a modulus that is measured at room temperature tends to lie below the true one at 0 K.", "The starting structure is a measured one from the Crystallography Open Database, with 4 atoms in the primitive cell.", "A method without structure_from relaxed the crystal itself. Its time sums all of its runs on this crystal, with any search of magnetic orders. A method with structure_from starts from that ground state, whose runs its time leaves out, and so does one with relaxed_again_from, which then relaxes the crystal by its own method. Runs on elements and free atoms, which many crystals share, are mostly left out too. Machines differ, so like runs' times can differ severalfold. K-points are counted before symmetry."], "caution": "Some of these results are doubtful; see the notes after them.", "measured": [{"quantity": "bulk modulus", "value": 33.8, "conditions": "by high-pressure compression", "source": "quoted by Sun et al., Angewandte Chemie International Edition, 2020"}, {"quantity": "elastic constant C₁₁", "value": 1109, "conditions": "at room temperature, by inelastic x-ray scattering, on a single crystal", "source": "quoted by Yousefpour and Bhattacharya, arXiv:2612.09144, 2026"}, {"quantity": "elastic constant C₁₂", "value": 139, "conditions": "at room temperature, by inelastic x-ray scattering, on a single crystal", "source": "quoted by Yousefpour and Bhattacharya, arXiv:2612.09144, 2026"}, {"quantity": "elastic constant C₁₃", "value": 0, "conditions": "give or take 3, by inelastic x-ray scattering, on a single crystal", "source": "quoted by Savini et al., arXiv:1008.3639, 2010"}, {"quantity": "elastic constant C₃₃", "value": 36.5, "source": "quoted by Gould et al., arXiv:1311.5899, 2013"}, {"quantity": "elastic constant C₄₄", "value": 4.95, "conditions": "at room temperature, by inelastic x-ray scattering, on a single crystal", "source": "quoted by Yousefpour and Bhattacharya, arXiv:2612.09144, 2026"}], "calculated": {"the local density approximation": [{"method": "LDA", "program": "our DFT code", "structure_from": "LDA", "calculation": "small strains", "values": {"elastic constant C₁₁": 1097, "elastic constant C₁₂": 212, "elastic constant C₁₃": -2.6, "elastic constant C₃₃": 29.9, "elastic constant C₄₄": 3.9}, "minus_measured": {"elastic constant C₁₁": -12, "elastic constant C₁₂": 73, "elastic constant C₁₃": -2.6, "elastic constant C₃₃": -6.6, "elastic constant C₄₄": -1.05}, "vCPU_hours": 0.18, "longest_run": "Our DFT code, LDA relaxation in a fixed cell for the elastic constants (4 atoms, 9,900 k-points, 6 steps): 25 s on 16 vCPUs (Intel Xeon)", "time_is_shared_with": ["LDA, Hill's mean", "LDA, Reuss's bound, as under hydrostatic pressure"]}, {"method": "LDA, Hill's mean", "program": "our DFT code", "structure_from": "LDA", "calculation": "small strains", "values": {"bulk modulus": 161}, "minus_measured": {"bulk modulus": 127}, "vCPU_hours": 0.18, "longest_run": "Our DFT code, LDA relaxation in a fixed cell for the elastic constants (4 atoms, 9,900 k-points, 6 steps): 25 s on 16 vCPUs (Intel Xeon)", "time_is_shared_with": ["LDA, Reuss's bound, as under hydrostatic pressure", "LDA"]}, {"method": "LDA, Reuss's bound, as under hydrostatic pressure", "program": "our DFT code", "structure_from": "LDA", "calculation": "small strains", "values": {"bulk modulus": 28.4}, "minus_measured": {"bulk modulus": -5.4}, "vCPU_hours": 0.18, "longest_run": "Our DFT code, LDA relaxation in a fixed cell for the elastic constants (4 atoms, 9,900 k-points, 6 steps): 25 s on 16 vCPUs (Intel Xeon)", "time_is_shared_with": ["LDA, Hill's mean", "LDA"]}], "GGAs": [{"method": "BLYP", "program": "our DFT code", "structure_from": "BLYP", "calculation": "small strains", "qualified_as": {"elastic constant C₁₁": "from a calculation that gave no moduli", "elastic constant C₁₂": "from a calculation that gave no moduli", "elastic constant C₁₃": "from a calculation that gave no moduli", "elastic constant C₃₃": "from a calculation that gave no moduli", "elastic constant C₄₄": "from a calculation that gave no moduli"}, "caution": "Some of these results are doubtful; see the notes after them.", "values": {"elastic constant C₁₁": 468, "elastic constant C₁₂": 80.6, "elastic constant C₁₃": 0.0, "elastic constant C₃₃": 0.1, "elastic constant C₄₄": 0.0}, "vCPU_hours": 0.17, "longest_run": "Our DFT code, BLYP relaxation in a fixed cell for the elastic constants (4 atoms, 4,500 k-points, 4 steps): 23 s on 16 vCPUs (Intel Xeon)"}, {"method": "PBE", "program": "our DFT code", "structure_from": "PBE", "calculation": "small strains", "qualified_as": {"elastic constant C₁₁": "from a calculation that gave no moduli", "elastic constant C₁₂": "from a calculation that gave no moduli", "elastic constant C₁₃": "from a calculation that gave no moduli", "elastic constant C₃₃": "from a calculation that gave no moduli", "elastic constant C₄₄": "from a calculation that gave no moduli"}, "caution": "Some of these results are doubtful; see the notes after them.", "values": {"elastic constant C₁₁": 801, "elastic constant C₁₂": 149, "elastic constant C₁₃": -0.2, "elastic constant C₃₃": 1.6, "elastic constant C₄₄": 0.1}, "vCPU_hours": 0.089, "longest_run": "Our DFT code, PBE relaxation in a fixed cell for the elastic constants (4 atoms, 8,100 k-points, 3 steps): 10 s on 16 vCPUs (AMD EPYC)"}, {"method": "PBEsol", "program": "our DFT code", "structure_from": "PBEsol", "calculation": "small strains", "qualified_as": {"elastic constant C₁₁": "from a calculation that gave no moduli", "elastic constant C₁₂": "from a calculation that gave no moduli", "elastic constant C₁₃": "from a calculation that gave no moduli", "elastic constant C₃₃": "from a calculation that gave no moduli", "elastic constant C₄₄": "from a calculation that gave no moduli"}, "values": {"elastic constant C₁₁": 978, "elastic constant C₁₂": 186, "elastic constant C₁₃": -0.8, "elastic constant C₃₃": 7.8, "elastic constant C₄₄": 1.5}, "vCPU_hours": 0.24, "longest_run": "Our DFT code, PBEsol relaxation in a fixed cell for the elastic constants (4 atoms, 9,000 k-points, 6 steps): 26 s on 16 vCPUs (Intel Xeon)"}, {"method": "revPBE", "program": "our DFT code", "structure_from": "revPBE", "calculation": "small strains", "qualified_as": {"elastic constant C₁₁": "from a calculation that gave no moduli", "elastic constant C₁₂": "from a calculation that gave no moduli", "elastic constant C₁₃": "from a calculation that gave no moduli", "elastic constant C₃₃": "from a calculation that gave no moduli", "elastic constant C₄₄": "from a calculation that gave no moduli"}, "caution": "Some of these results are doubtful; see the notes after them.", "values": {"elastic constant C₁₁": 622, "elastic constant C₁₂": 113, "elastic constant C₁₃": 0.0, "elastic constant C₃₃": 0.3, "elastic constant C₄₄": 0.0}, "vCPU_hours": 0.17, "longest_run": "Our DFT code, revPBE relaxation in a fixed cell for the elastic constants (4 atoms, 6,300 k-points, 4 steps): 19 s on 16 vCPUs (Intel Xeon)"}, {"method": "RPBE", "program": "our DFT code", "structure_from": "RPBE", "calculation": "small strains", "qualified_as": {"elastic constant C₁₁": "from a calculation that gave no moduli", "elastic constant C₁₂": "from a calculation that gave no moduli", "elastic constant C₁₃": "from a calculation that gave no moduli", "elastic constant C₃₃": "from a calculation that gave no moduli", "elastic constant C₄₄": "from a calculation that gave no moduli"}, "caution": "Some of these results are doubtful; see the notes after them.", "values": {"elastic constant C₁₁": 701, "elastic constant C₁₂": 126, "elastic constant C₁₃": -0.2, "elastic constant C₃₃": 1.7, "elastic constant C₄₄": 0.0}, "vCPU_hours": 0.29, "longest_run": "Our DFT code, RPBE relaxation in a fixed cell for the elastic constants, with its SCF unconverged (4 atoms, 7,200 k-points): 17 s on 16 vCPUs (Intel Xeon)", "notes_on_the_results": {"notes": ["The constants are rough, as a strained cell's electrons converged only loosely."]}}], "GGAs with dispersion forces": [{"method": "BEEF-vdW", "program": "VASP 6.6.1", "structure_from": "BEEF-vdW", "calculation": "small strains", "qualified_as": {"elastic constant C₁₁": "from a calculation that gave no moduli", "elastic constant C₁₂": "from a calculation that gave no moduli", "elastic constant C₁₃": "from a calculation that gave no moduli", "elastic constant C₃₃": "from a calculation that gave no moduli", "elastic constant C₄₄": "from a calculation that gave no moduli"}, "values": {"elastic constant C₁₁": 955, "elastic constant C₁₂": 160, "elastic constant C₁₃": -2.6, "elastic constant C₃₃": 19.9, "elastic constant C₄₄": 1.3}}, {"method": "optB86b-vdW", "program": "VASP 6.6.1", "structure_from": "optB86b-vdW", "calculation": "small strains", "values": {"elastic constant C₁₁": 1057, "elastic constant C₁₂": 193, "elastic constant C₁₃": -3.8, "elastic constant C₃₃": 39.3, "elastic constant C₄₄": 3.3}, "minus_measured": {"elastic constant C₁₁": -52, "elastic constant C₁₂": 54, "elastic constant C₁₃": -3.8, "elastic constant C₃₃": 2.8, "elastic constant C₄₄": -1.65}}, {"method": "optB86b-vdW, Hill's mean", "program": "VASP 6.6.1", "structure_from": "optB86b-vdW", "calculation": "small strains", "values": {"bulk modulus": 158}, "minus_measured": {"bulk modulus": 124}}, {"method": "optB86b-vdW, Reuss's bound, as under hydrostatic pressure", "program": "VASP 6.6.1", "structure_from": "optB86b-vdW", "calculation": "small strains", "values": {"bulk modulus": 36.5}, "minus_measured": {"bulk modulus": 2.7}}, {"method": "optB88-vdW", "program": "VASP 6.6.1", "structure_from": "optB88-vdW", "calculation": "small strains", "values": {"elastic constant C₁₁": 1046, "elastic constant C₁₂": 187, "elastic constant C₁₃": -3.8, "elastic constant C₃₃": 39.9, "elastic constant C₄₄": 3.0}, "minus_measured": {"elastic constant C₁₁": -63, "elastic constant C₁₂": 48, "elastic constant C₁₃": -3.8, "elastic constant C₃₃": 3.4, "elastic constant C₄₄": -1.95}}, {"method": "optB88-vdW, Hill's mean", "program": "VASP 6.6.1", "structure_from": "optB88-vdW", "calculation": "small strains", "values": {"bulk modulus": 157}, "minus_measured": {"bulk modulus": 123}}, {"method": "optB88-vdW, Reuss's bound, as under hydrostatic pressure", "program": "VASP 6.6.1", "structure_from": "optB88-vdW", "calculation": "small strains", "values": {"bulk modulus": 37.0}, "minus_measured": {"bulk modulus": 3.2}}, {"method": "PBE+D3, Hill's mean", "program": "our DFT code", "structure_from": "PBE+D3", "calculation": "small strains", "values": {"bulk modulus": 163}, "minus_measured": {"bulk modulus": 129}, "vCPU_hours": 0.19, "longest_run": "Our DFT code, PBE+D3 relaxation in a fixed cell for the elastic constants (4 atoms, 9,900 k-points, 6 steps): 26 s on 16 vCPUs (AMD EPYC)", "time_is_shared_with": ["PBE+D3, Reuss's bound, as under hydrostatic pressure", "PBE+D3"]}, {"method": "PBE+D3, Reuss's bound, as under hydrostatic pressure", "program": "our DFT code", "structure_from": "PBE+D3", "calculation": "small strains", "values": {"bulk modulus": 31.7}, "minus_measured": {"bulk modulus": -2.1}, "vCPU_hours": 0.19, "longest_run": "Our DFT code, PBE+D3 relaxation in a fixed cell for the elastic constants (4 atoms, 9,900 k-points, 6 steps): 26 s on 16 vCPUs (AMD EPYC)", "time_is_shared_with": ["PBE+D3, Hill's mean", "PBE+D3"]}, {"method": "rev-vdW-DF2", "program": "VASP 6.6.1", "structure_from": "rev-vdW-DF2", "calculation": "small strains", "values": {"elastic constant C₁₁": 1056, "elastic constant C₁₂": 192, "elastic constant C₁₃": -4.1, "elastic constant C₃₃": 38.3, "elastic constant C₄₄": 3.3}, "minus_measured": {"elastic constant C₁₁": -53, "elastic constant C₁₂": 53, "elastic constant C₁₃": -4.1, "elastic constant C₃₃": 1.8, "elastic constant C₄₄": -1.65}}, {"method": "rev-vdW-DF2, Hill's mean", "program": "VASP 6.6.1", "structure_from": "rev-vdW-DF2", "calculation": "small strains", "values": {"bulk modulus": 158}, "minus_measured": {"bulk modulus": 124}}, {"method": "rev-vdW-DF2, Reuss's bound, as under hydrostatic pressure", "program": "VASP 6.6.1", "structure_from": "rev-vdW-DF2", "calculation": "small strains", "values": {"bulk modulus": 35.6}, "minus_measured": {"bulk modulus": 1.8}}, {"method": "rVV10", "program": "VASP 6.6.1", "structure_from": "rVV10", "calculation": "small strains", "values": {"elastic constant C₁₁": 1048, "elastic constant C₁₂": 185, "elastic constant C₁₃": -4.5, "elastic constant C₃₃": 44.3, "elastic constant C₄₄": 3.7}, "minus_measured": {"elastic constant C₁₁": -61, "elastic constant C₁₂": 46, "elastic constant C₁₃": -4.5, "elastic constant C₃₃": 7.8, "elastic constant C₄₄": -1.25}}, {"method": "rVV10, Hill's mean", "program": "VASP 6.6.1", "structure_from": "rVV10", "calculation": "small strains", "values": {"bulk modulus": 159}, "minus_measured": {"bulk modulus": 125}}, {"method": "rVV10, Reuss's bound, as under hydrostatic pressure", "program": "VASP 6.6.1", "structure_from": "rVV10", "calculation": "small strains", "values": {"bulk modulus": 40.7}, "minus_measured": {"bulk modulus": 6.9}}, {"method": "vdW-DF-cx", "program": "VASP 6.6.1", "structure_from": "vdW-DF-cx", "calculation": "small strains", "values": {"elastic constant C₁₁": 1066, "elastic constant C₁₂": 197, "elastic constant C₁₃": -3.7, "elastic constant C₃₃": 37.5, "elastic constant C₄₄": 3.7}, "minus_measured": {"elastic constant C₁₁": -43, "elastic constant C₁₂": 58, "elastic constant C₁₃": -3.7, "elastic constant C₃₃": 1.0, "elastic constant C₄₄": -1.25}}, {"method": "vdW-DF-cx, Hill's mean", "program": "VASP 6.6.1", "structure_from": "vdW-DF-cx", "calculation": "small strains", "values": {"bulk modulus": 159}, "minus_measured": {"bulk modulus": 125}}, {"method": "vdW-DF-cx, Reuss's bound, as under hydrostatic pressure", "program": "VASP 6.6.1", "structure_from": "vdW-DF-cx", "calculation": "small strains", "values": {"bulk modulus": 35.0}, "minus_measured": {"bulk modulus": 1.2}}, {"method": "vdW-DF2", "program": "VASP 6.6.1", "structure_from": "vdW-DF2", "calculation": "small strains", "values": {"elastic constant C₁₁": 979, "elastic constant C₁₂": 161, "elastic constant C₁₃": -3.5, "elastic constant C₃₃": 34.1, "elastic constant C₄₄": 2.0}, "minus_measured": {"elastic constant C₁₁": -130, "elastic constant C₁₂": 22, "elastic constant C₁₃": -3.5, "elastic constant C₃₃": -2.4, "elastic constant C₄₄": -2.95}}, {"method": "vdW-DF2, Hill's mean", "program": "VASP 6.6.1", "structure_from": "vdW-DF2", "calculation": "small strains", "values": {"bulk modulus": 144}, "minus_measured": {"bulk modulus": 110}}, {"method": "vdW-DF2, Reuss's bound, as under hydrostatic pressure", "program": "VASP 6.6.1", "structure_from": "vdW-DF2", "calculation": "small strains", "values": {"bulk modulus": 31.8}, "minus_measured": {"bulk modulus": -2.0}}, {"method": "vdW-DF3-opt2", "program": "VASP 6.6.1", "structure_from": "vdW-DF3-opt2", "calculation": "small strains", "values": {"elastic constant C₁₁": 1069, "elastic constant C₁₂": 196, "elastic constant C₁₃": -4.0, "elastic constant C₃₃": 40.8, "elastic constant C₄₄": 3.6}, "minus_measured": {"elastic constant C₁₁": -40, "elastic constant C₁₂": 57, "elastic constant C₁₃": -4.0, "elastic constant C₃₃": 4.3, "elastic constant C₄₄": -1.35}}, {"method": "vdW-DF3-opt2, Hill's mean", "program": "VASP 6.6.1", "structure_from": "vdW-DF3-opt2", "calculation": "small strains", "values": {"bulk modulus": 161}, "minus_measured": {"bulk modulus": 127}}, {"method": "vdW-DF3-opt2, Reuss's bound, as under hydrostatic pressure", "program": "VASP 6.6.1", "structure_from": "vdW-DF3-opt2", "calculation": "small strains", "values": {"bulk modulus": 37.9}, "minus_measured": {"bulk modulus": 4.1}}], "meta-GGAs": [{"method": "LAK", "program": "VASP 6.6.1", "structure_from": "LAK", "calculation": "small strains", "values": {"elastic constant C₁₁": 1054, "elastic constant C₁₂": 164, "elastic constant C₁₃": -4.0, "elastic constant C₃₃": 33.3, "elastic constant C₄₄": 2.4}, "minus_measured": {"elastic constant C₁₁": -55, "elastic constant C₁₂": 25, "elastic constant C₁₃": -4.0, "elastic constant C₃₃": -3.2, "elastic constant C₄₄": -2.55}}, {"method": "LAK, Hill's mean", "program": "VASP 6.6.1", "structure_from": "LAK", "calculation": "small strains", "values": {"bulk modulus": 152}, "minus_measured": {"bulk modulus": 118}}, {"method": "LAK, Reuss's bound, as under hydrostatic pressure", "program": "VASP 6.6.1", "structure_from": "LAK", "calculation": "small strains", "values": {"bulk modulus": 31.2}, "minus_measured": {"bulk modulus": -2.6}}, {"method": "MS2", "program": "VASP 6.6.1", "structure_from": "MS2", "calculation": "small strains", "qualified_as": {"elastic constant C₁₁": "from a calculation that gave no moduli", "elastic constant C₁₂": "from a calculation that gave no moduli", "elastic constant C₁₃": "from a calculation that gave no moduli", "elastic constant C₃₃": "from a calculation that gave no moduli", "elastic constant C₄₄": "from a calculation that gave no moduli"}, "values": {"elastic constant C₁₁": 1037, "elastic constant C₁₂": 190, "elastic constant C₁₃": -1.7, "elastic constant C₃₃": 12.2, "elastic constant C₄₄": 1.7}}, {"method": "OFR2", "program": "VASP 6.6.1", "structure_from": "OFR2", "calculation": "small strains", "values": {"elastic constant C₁₁": 1033, "elastic constant C₁₂": 178, "elastic constant C₁₃": -27.9, "elastic constant C₃₃": 35.5, "elastic constant C₄₄": 2.9}, "minus_measured": {"elastic constant C₁₁": -76, "elastic constant C₁₂": 39, "elastic constant C₁₃": -27.9, "elastic constant C₃₃": -1.0, "elastic constant C₄₄": -2.05}}, {"method": "OFR2, Hill's mean", "program": "VASP 6.6.1", "structure_from": "OFR2", "calculation": "small strains", "values": {"bulk modulus": 145}, "minus_measured": {"bulk modulus": 111}}, {"method": "OFR2, Reuss's bound, as under hydrostatic pressure", "program": "VASP 6.6.1", "structure_from": "OFR2", "calculation": "small strains", "values": {"bulk modulus": 29.7}, "minus_measured": {"bulk modulus": -4.1}}, {"method": "revTPSS", "program": "VASP 6.6.1", "structure_from": "revTPSS", "calculation": "small strains", "qualified_as": {"elastic constant C₁₁": "from a calculation that gave no moduli", "elastic constant C₁₂": "from a calculation that gave no moduli", "elastic constant C₁₃": "from a calculation that gave no moduli", "elastic constant C₃₃": "from a calculation that gave no moduli", "elastic constant C₄₄": "from a calculation that gave no moduli"}, "caution": "Some of these results are doubtful; see the notes after them.", "values": {"elastic constant C₁₁": 236, "elastic constant C₁₂": 41.4, "elastic constant C₁₃": -0.1, "elastic constant C₃₃": 0.0, "elastic constant C₄₄": 0.0}}, {"method": "r²SCAN", "program": "our DFT code", "structure_from": "r²SCAN", "calculation": "small strains", "values": {"elastic constant C₁₁": 1045, "elastic constant C₁₂": 180, "elastic constant C₁₃": -2.5, "elastic constant C₃₃": 21.6, "elastic constant C₄₄": 2.3}, "minus_measured": {"elastic constant C₁₁": -64, "elastic constant C₁₂": 41, "elastic constant C₁₃": -2.5, "elastic constant C₃₃": -14.9, "elastic constant C₄₄": -2.65}, "vCPU_hours": 0.58, "longest_run": "Our DFT code, r²SCAN relaxation in a fixed cell for the elastic constants (4 atoms, 9,900 k-points, 7 steps): 64 s on 16 vCPUs (Intel Xeon)", "time_is_shared_with": ["r²SCAN, Hill's mean", "r²SCAN, Reuss's bound, as under hydrostatic pressure"]}, {"method": "r²SCAN", "program": "VASP 6.6.1", "structure_from": "r²SCAN", "calculation": "small strains", "qualified_as": {"elastic constant C₁₁": "from a calculation that gave no moduli", "elastic constant C₁₂": "from a calculation that gave no moduli", "elastic constant C₁₃": "from a calculation that gave no moduli", "elastic constant C₃₃": "from a calculation that gave no moduli", "elastic constant C₄₄": "from a calculation that gave no moduli"}, "values": {"elastic constant C₁₁": 1045, "elastic constant C₁₂": 181, "elastic constant C₁₃": -2.9, "elastic constant C₃₃": 22.0, "elastic constant C₄₄": 1.9}}, {"method": "r²SCAN+D3", "program": "our DFT code", "structure_from": "r²SCAN+D3", "calculation": "small strains", "values": {"elastic constant C₁₁": 1121, "elastic constant C₁₂": 205, "elastic constant C₁₃": -3.6, "elastic constant C₃₃": 38.7, "elastic constant C₄₄": 3.8}, "minus_measured": {"elastic constant C₁₁": 12, "elastic constant C₁₂": 66, "elastic constant C₁₃": -3.6, "elastic constant C₃₃": 2.2, "elastic constant C₄₄": -1.15}, "vCPU_hours": 0.29, "longest_run": "Our DFT code, r²SCAN+D3 relaxation in a fixed cell for the elastic constants (4 atoms, 9,900 k-points, 6 steps): 39 s on 16 vCPUs (AMD EPYC)", "time_is_shared_with": ["r²SCAN+D3, Hill's mean", "r²SCAN+D3, Reuss's bound, as under hydrostatic pressure"]}, {"method": "r²SCAN+D3, Hill's mean", "program": "our DFT code", "structure_from": "r²SCAN+D3", "calculation": "small strains", "values": {"bulk modulus": 167}, "minus_measured": {"bulk modulus": 133}, "vCPU_hours": 0.29, "longest_run": "Our DFT code, r²SCAN+D3 relaxation in a fixed cell for the elastic constants (4 atoms, 9,900 k-points, 6 steps): 39 s on 16 vCPUs (AMD EPYC)", "time_is_shared_with": ["r²SCAN+D3, Reuss's bound, as under hydrostatic pressure", "r²SCAN+D3"]}, {"method": "r²SCAN+D3, Reuss's bound, as under hydrostatic pressure", "program": "our DFT code", "structure_from": "r²SCAN+D3", "calculation": "small strains", "values": {"bulk modulus": 36.2}, "minus_measured": {"bulk modulus": 2.4}, "vCPU_hours": 0.29, "longest_run": "Our DFT code, r²SCAN+D3 relaxation in a fixed cell for the elastic constants (4 atoms, 9,900 k-points, 6 steps): 39 s on 16 vCPUs (AMD EPYC)", "time_is_shared_with": ["r²SCAN+D3, Hill's mean", "r²SCAN+D3"]}, {"method": "r²SCAN+D4", "program": "our DFT code", "structure_from": "r²SCAN+D4", "calculation": "small strains", "values": {"elastic constant C₁₁": 1099, "elastic constant C₁₂": 190, "elastic constant C₁₃": -5.0, "elastic constant C₃₃": 37.5, "elastic constant C₄₄": 3.6}, "minus_measured": {"elastic constant C₁₁": -10, "elastic constant C₁₂": 51, "elastic constant C₁₃": -5.0, "elastic constant C₃₃": 1.0, "elastic constant C₄₄": -1.35}, "vCPU_hours": 0.4, "longest_run": "Our DFT code, r²SCAN+D4 relaxation in a fixed cell for the elastic constants (4 atoms, 9,900 k-points, 6 steps): 54 s on 16 vCPUs (Intel Xeon)", "time_is_shared_with": ["r²SCAN+D4, Hill's mean", "r²SCAN+D4, Reuss's bound, as under hydrostatic pressure"]}, {"method": "r²SCAN+D4, Hill's mean", "program": "our DFT code", "structure_from": "r²SCAN+D4", "calculation": "small strains", "values": {"bulk modulus": 162}, "minus_measured": {"bulk modulus": 128}, "vCPU_hours": 0.4, "longest_run": "Our DFT code, r²SCAN+D4 relaxation in a fixed cell for the elastic constants (4 atoms, 9,900 k-points, 6 steps): 54 s on 16 vCPUs (Intel Xeon)", "time_is_shared_with": ["r²SCAN+D4, Reuss's bound, as under hydrostatic pressure", "r²SCAN+D4"]}, {"method": "r²SCAN+D4, Reuss's bound, as under hydrostatic pressure", "program": "our DFT code", "structure_from": "r²SCAN+D4", "calculation": "small strains", "values": {"bulk modulus": 34.9}, "minus_measured": {"bulk modulus": 1.1}, "vCPU_hours": 0.4, "longest_run": "Our DFT code, r²SCAN+D4 relaxation in a fixed cell for the elastic constants (4 atoms, 9,900 k-points, 6 steps): 54 s on 16 vCPUs (Intel Xeon)", "time_is_shared_with": ["r²SCAN+D4, Hill's mean", "r²SCAN+D4"]}, {"method": "r²SCAN+rVV10", "program": "our DFT code", "structure_from": "r²SCAN+rVV10", "calculation": "small strains", "values": {"elastic constant C₁₁": 1106, "elastic constant C₁₂": 192, "elastic constant C₁₃": -4.5, "elastic constant C₃₃": 41.5, "elastic constant C₄₄": 4.3}, "minus_measured": {"elastic constant C₁₁": -3, "elastic constant C₁₂": 53, "elastic constant C₁₃": -4.5, "elastic constant C₃₃": 5.0, "elastic constant C₄₄": -0.65}, "vCPU_hours": 0.5, "longest_run": "Our DFT code, r²SCAN+rVV10 relaxation in a fixed cell for the elastic constants (4 atoms, 9,900 k-points, 6 steps): 56 s on 16 vCPUs (AMD EPYC)", "time_is_shared_with": ["r²SCAN+rVV10, Hill's mean", "r²SCAN+rVV10, Reuss's bound, as under hydrostatic pressure"]}, {"method": "r²SCAN+rVV10, Hill's mean", "program": "our DFT code", "structure_from": "r²SCAN+rVV10", "calculation": "small strains", "values": {"bulk modulus": 165}, "minus_measured": {"bulk modulus": 131}, "vCPU_hours": 0.5, "longest_run": "Our DFT code, r²SCAN+rVV10 relaxation in a fixed cell for the elastic constants (4 atoms, 9,900 k-points, 6 steps): 56 s on 16 vCPUs (AMD EPYC)", "time_is_shared_with": ["r²SCAN+rVV10, Reuss's bound, as under hydrostatic pressure", "r²SCAN+rVV10"]}, {"method": "r²SCAN+rVV10, Reuss's bound, as under hydrostatic pressure", "program": "our DFT code", "structure_from": "r²SCAN+rVV10", "calculation": "small strains", "values": {"bulk modulus": 38.5}, "minus_measured": {"bulk modulus": 4.7}, "vCPU_hours": 0.5, "longest_run": "Our DFT code, r²SCAN+rVV10 relaxation in a fixed cell for the elastic constants (4 atoms, 9,900 k-points, 6 steps): 56 s on 16 vCPUs (AMD EPYC)", "time_is_shared_with": ["r²SCAN+rVV10, Hill's mean", "r²SCAN+rVV10"]}, {"method": "r²SCAN, Hill's mean", "program": "our DFT code", "structure_from": "r²SCAN", "calculation": "small strains", "values": {"bulk modulus": 147}, "minus_measured": {"bulk modulus": 113}, "vCPU_hours": 0.58, "longest_run": "Our DFT code, r²SCAN relaxation in a fixed cell for the elastic constants (4 atoms, 9,900 k-points, 7 steps): 64 s on 16 vCPUs (Intel Xeon)", "time_is_shared_with": ["r²SCAN, Reuss's bound, as under hydrostatic pressure", "r²SCAN"]}, {"method": "r²SCAN, Reuss's bound, as under hydrostatic pressure", "program": "our DFT code", "structure_from": "r²SCAN", "calculation": "small strains", "values": {"bulk modulus": 20.7}, "minus_measured": {"bulk modulus": -13.1}, "vCPU_hours": 0.58, "longest_run": "Our DFT code, r²SCAN relaxation in a fixed cell for the elastic constants (4 atoms, 9,900 k-points, 7 steps): 64 s on 16 vCPUs (Intel Xeon)", "time_is_shared_with": ["r²SCAN, Hill's mean", "r²SCAN"]}, {"method": "SCAN", "program": "VASP 6.6.1", "structure_from": "SCAN", "calculation": "small strains", "qualified_as": {"elastic constant C₁₁": "from a calculation that gave no moduli", "elastic constant C₁₂": "from a calculation that gave no moduli", "elastic constant C₁₃": "from a calculation that gave no moduli", "elastic constant C₃₃": "from a calculation that gave no moduli", "elastic constant C₄₄": "from a calculation that gave no moduli"}, "values": {"elastic constant C₁₁": 1068, "elastic constant C₁₂": 189, "elastic constant C₁₃": -3.5, "elastic constant C₃₃": 23.8, "elastic constant C₄₄": 1.4}}], "hybrid functionals": [{"method": "B3LYP", "program": "our DFT code", "structure_from": "B3LYP", "calculation": "small strains in a hybrid", "qualified_as": {"elastic constant C₁₁": "from a calculation that gave no moduli", "elastic constant C₁₂": "from a calculation that gave no moduli", "elastic constant C₁₃": "from a calculation that gave no moduli", "elastic constant C₃₃": "from a calculation that gave no moduli", "elastic constant C₄₄": "from a calculation that gave no moduli"}, "notes": ["Our DFT code strained the relaxed crystal in B3LYP. Its stresses are corrected for a coarse k-mesh by runs of r²SCAN.", "With unscreened exchange a metal's shear constants may be further off."], "caution": "Some of these results are doubtful; see the notes after them.", "values": {"elastic constant C₁₁": 595, "elastic constant C₁₂": 108, "elastic constant C₁₃": 0.0, "elastic constant C₃₃": 0.2, "elastic constant C₄₄": 0.0}, "vCPU_hours": 1.2, "longest_run": "Our DFT code, B3LYP relaxation in a fixed cell for the elastic constants (4 atoms, 507 k-points, 3 steps): 44 s on 16 vCPUs (AMD EPYC)", "notes_on_the_results": {"notes": ["r²SCAN has next to no gap there, so that correction is rough.", "With 675 k-points on the coarse mesh in place of 507, it isn't clearly stable either."]}}, {"method": "HSE06+D3, Hill's mean", "program": "our DFT code", "structure_from": "HSE06+D3", "calculation": "small strains in HSE06", "notes": ["Our DFT code strained the relaxed crystal in HSE06+D3. Its stresses are corrected for a coarse k-mesh by runs of r²SCAN+rVV10."], "values": {"bulk modulus": 173}, "minus_measured": {"bulk modulus": 139}, "vCPU_hours": 1.3, "longest_run": "Our DFT code, HSE06+D3 relaxation in a fixed cell for the elastic constants (4 atoms, 845 k-points, 1 step): 40 s on 16 vCPUs (Intel Xeon)", "time_is_shared_with": ["HSE06+D3, Reuss's bound, as under hydrostatic pressure", "HSE06+D3"], "notes_on_the_results": {"notes": ["With 1,350 k-points on the coarse mesh in place of 845, the bulk and shear moduli are 173 and 121 GPa, and single strains' stiffnesses move by up to 3%."]}}, {"method": "HSE06+D3, Reuss's bound, as under hydrostatic pressure", "program": "our DFT code", "structure_from": "HSE06+D3", "calculation": "small strains in HSE06", "notes": ["Our DFT code strained the relaxed crystal in HSE06+D3. Its stresses are corrected for a coarse k-mesh by runs of r²SCAN+rVV10."], "values": {"bulk modulus": 33.5}, "minus_measured": {"bulk modulus": -0.3}, "vCPU_hours": 1.3, "longest_run": "Our DFT code, HSE06+D3 relaxation in a fixed cell for the elastic constants (4 atoms, 845 k-points, 1 step): 40 s on 16 vCPUs (Intel Xeon)", "time_is_shared_with": ["HSE06+D3, Hill's mean", "HSE06+D3"], "notes_on_the_results": {"notes": ["With 1,350 k-points on the coarse mesh in place of 845, the bulk and shear moduli are 173 and 121 GPa, and single strains' stiffnesses move by up to 3%."]}}, {"method": "HSEsol", "program": "our DFT code", "structure_from": "HSEsol", "calculation": "small strains in a hybrid", "qualified_as": {"elastic constant C₁₁": "from a calculation that gave no moduli", "elastic constant C₁₂": "from a calculation that gave no moduli", "elastic constant C₁₃": "from a calculation that gave no moduli", "elastic constant C₃₃": "from a calculation that gave no moduli", "elastic constant C₄₄": "from a calculation that gave no moduli"}, "notes": ["Our DFT code strained the relaxed crystal in HSEsol. Its stresses are corrected for a coarse k-mesh by runs of r²SCAN."], "caution": "Some of these results are doubtful; see the notes after them.", "values": {"elastic constant C₁₁": 1039, "elastic constant C₁₂": 199, "elastic constant C₁₃": -0.9, "elastic constant C₃₃": 9.1, "elastic constant C₄₄": 1.5}, "vCPU_hours": 2.2, "longest_run": "Our DFT code, HSEsol relaxation in a fixed cell for the elastic constants (4 atoms, 845 k-points, 5 steps): 3.2 min on 16 vCPUs (AMD EPYC)", "notes_on_the_results": {"notes": ["r²SCAN has next to no gap there, so that correction is rough.", "With 1,125 k-points on the coarse mesh in place of 845, it isn't clearly stable either."]}}]}, "without_a_value": [{"methods": ["small strains, on AM05 in VASP"], "why": "Our set-up doesn't run it: It has no ground state to start from. The electrons did not reach self-consistency."}, {"methods": ["small strains in a hybrid, on PBE0 in our DFT code"], "why": "It ran, and gave no value of this that we count. Its report says: There are no elastic constants in PBE0. A strained cell's energy doesn't fit a stress that is linear in the strain, as happens near an instability. That was in r²SCAN at the hybrid's lattice, where the cells are first relaxed, so none was run in the hybrid."}], "notes_on_the_results": {"notes_on_several_methods": [{"methods": ["BLYP", "PBE", "revPBE", "RPBE", "revTPSS", "B3LYP"], "note": "Its relaxation moved far from the starting structure, so its bonding may differ from the real crystal's."}, {"methods": ["BLYP", "PBE", "revPBE", "RPBE", "revTPSS", "B3LYP"], "note": "Its layers, chains or molecules are all but unbound in this functional, so its volume probably depends on where the relaxation stopped."}]}}